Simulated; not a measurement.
{"formula": "Cs2TeBr6", "space_group": "Fm-3m", "property": "cell", "units": {"volume": "Å³ per atom", "a": "Å"}, "notes": ["The measured volume is a single paper's, mostly at room temperature, and other papers' can differ from it by 1 or 2%.", "A calculated cell leaves out zero-point and thermal expansion, unless its method names them.", "The starting structure is a measured one from the Crystallography Open Database, with 9 atoms in the primitive cell.", "A method without structure_from relaxed the crystal itself. Its time sums all of its runs on this crystal, with any search of magnetic orders. A method with structure_from starts from that ground state, whose runs its time leaves out, and so does one with relaxed_again_from, which then relaxes the crystal by its own method. Runs on elements and free atoms, which many crystals share, are mostly left out too. Machines differ, so like runs' times can differ severalfold. K-points are counted before symmetry."], "measured": [{"quantity": "volume", "value": 35.71, "conditions": "at an unlisted temperature", "source": "Zeitschrift für Naturforschung B 42, 1273, 1987; COD 7222860"}, {"quantity": "a", "value": 10.873, "conditions": "at an unlisted temperature", "source": "Zeitschrift für Naturforschung B 42, 1273, 1987; COD 7222860"}], "calculated": {"the local density approximation": [{"method": "LDA", "program": "our DFT code", "values": {"volume": 32.79, "a": 10.568}, "minus_measured": {"volume": -2.92, "a": -0.305}, "volume_above_measured_percent": -8.2, "vCPU_hours": 0.053, "longest_run": "Our DFT code, LDA relaxation (9 atoms, 3×3×3 k-mesh, 8 steps): 15 s on 4 vCPUs (Intel Xeon)"}], "GGAs": [{"method": "AM05", "program": "VASP 6.6.1", "values": {"volume": 39.41, "a": 11.236}, "minus_measured": {"volume": 3.7, "a": 0.363}, "volume_above_measured_percent": 10.4}, {"method": "BLYP", "program": "our DFT code", "values": {"volume": 45.1, "a": 11.753}, "minus_measured": {"volume": 9.39, "a": 0.88}, "volume_above_measured_percent": 26.3, "vCPU_hours": 0.12, "longest_run": "Our DFT code, BLYP relaxation (9 atoms, 3×3×3 k-mesh, 9 steps): 40 s on 4 vCPUs (Intel Xeon)"}, {"method": "PBE", "program": "VASP 6.6.1", "values": {"volume": 40.35, "a": 11.325}, "minus_measured": {"volume": 4.64, "a": 0.452}, "volume_above_measured_percent": 13.0}, {"method": "PBE", "program": "our DFT code", "values": {"volume": 40.42, "a": 11.332}, "minus_measured": {"volume": 4.71, "a": 0.459}, "volume_above_measured_percent": 13.2, "vCPU_hours": 0.086, "longest_run": "Our DFT code, PBE relaxation (9 atoms, 3×3×3 k-mesh, 6 steps): 36 s on 4 vCPUs (Intel Xeon)"}, {"method": "PBEsol", "program": "our DFT code", "values": {"volume": 35.79, "a": 10.882}, "minus_measured": {"volume": 0.08, "a": 0.009}, "volume_above_measured_percent": 0.2, "vCPU_hours": 0.056, "longest_run": "Our DFT code, PBEsol relaxation (9 atoms, 3×3×3 k-mesh, 5 steps): 19 s on 4 vCPUs (Intel Xeon)"}, {"method": "PBEsol", "program": "VASP 6.6.1", "values": {"volume": 35.69, "a": 10.871}, "minus_measured": {"volume": -0.02, "a": -0.002}, "volume_above_measured_percent": -0.1}, {"method": "revPBE", "program": "our DFT code", "values": {"volume": 46.54, "a": 11.877}, "minus_measured": {"volume": 10.83, "a": 1.004}, "volume_above_measured_percent": 30.3, "vCPU_hours": 0.09, "longest_run": "Our DFT code, revPBE relaxation (9 atoms, 5×5×5 k-mesh, 2 steps): 19 s on 4 vCPUs (Intel Xeon)"}, {"method": "RPBE", "program": "our DFT code", "values": {"volume": 47.34, "a": 11.944}, "minus_measured": {"volume": 11.63, "a": 1.071}, "volume_above_measured_percent": 32.6, "vCPU_hours": 0.092, "longest_run": "Our DFT code, RPBE relaxation (9 atoms, 5×5×5 k-mesh, 2 steps): 20 s on 4 vCPUs (Intel Xeon)"}], "GGAs with dispersion forces": [{"method": "BEEF-vdW", "program": "VASP 6.6.1", "values": {"volume": 41.73, "a": 11.453}, "minus_measured": {"volume": 6.02, "a": 0.58}, "volume_above_measured_percent": 16.9}, {"method": "optB86b-vdW", "program": "VASP 6.6.1", "values": {"volume": 35.79, "a": 10.882}, "minus_measured": {"volume": 0.08, "a": 0.009}, "volume_above_measured_percent": 0.2}, {"method": "optB88-vdW", "program": "VASP 6.6.1", "values": {"volume": 36.21, "a": 10.924}, "minus_measured": {"volume": 0.5, "a": 0.051}, "volume_above_measured_percent": 1.4}, {"method": "PBE+D3", "program": "our DFT code", "values": {"volume": 36.72, "a": 10.975}, "minus_measured": {"volume": 1.01, "a": 0.102}, "volume_above_measured_percent": 2.8, "vCPU_hours": 0.063, "longest_run": "Our DFT code, PBE+D3 relaxation (9 atoms, 3×3×3 k-mesh, 5 steps): 15 s on 4 vCPUs (Intel Xeon)"}, {"method": "rev-vdW-DF2", "program": "VASP 6.6.1", "values": {"volume": 35.98, "a": 10.9}, "minus_measured": {"volume": 0.27, "a": 0.027}, "volume_above_measured_percent": 0.8}, {"method": "revPBE+D3", "program": "our DFT code", "values": {"volume": 37.64, "a": 11.066}, "minus_measured": {"volume": 1.93, "a": 0.193}, "volume_above_measured_percent": 5.4, "vCPU_hours": 0.077, "longest_run": "Our DFT code, revPBE+D3 relaxation (9 atoms, 3×3×3 k-mesh, 6 steps): 23 s on 4 vCPUs (Intel Xeon)"}, {"method": "rVV10", "program": "VASP 6.6.1", "values": {"volume": 36.08, "a": 10.911}, "minus_measured": {"volume": 0.37, "a": 0.038}, "volume_above_measured_percent": 1.1}, {"method": "vdW-DF-cx", "program": "VASP 6.6.1", "values": {"volume": 35.72, "a": 10.874}, "minus_measured": {"volume": 0.01, "a": 0.001}, "volume_above_measured_percent": 0.0}, {"method": "vdW-DF2", "program": "VASP 6.6.1", "values": {"volume": 39.63, "a": 11.258}, "minus_measured": {"volume": 3.92, "a": 0.385}, "volume_above_measured_percent": 11.0}, {"method": "vdW-DF3-opt2", "program": "VASP 6.6.1", "values": {"volume": 35.32, "a": 10.833}, "minus_measured": {"volume": -0.39, "a": -0.04}, "volume_above_measured_percent": -1.1}], "meta-GGAs": [{"method": "LAK", "program": "VASP 6.6.1", "values": {"volume": 37.19, "a": 11.022}, "minus_measured": {"volume": 1.48, "a": 0.149}, "volume_above_measured_percent": 4.2}, {"method": "MS2", "program": "VASP 6.6.1", "values": {"volume": 37.9, "a": 11.092}, "minus_measured": {"volume": 2.19, "a": 0.219}, "volume_above_measured_percent": 6.2}, {"method": "revTPSS", "program": "VASP 6.6.1", "values": {"volume": 38.8, "a": 11.179}, "minus_measured": {"volume": 3.09, "a": 0.306}, "volume_above_measured_percent": 8.7}, {"method": "r²SCAN", "program": "our DFT code", "values": {"volume": 37.71, "a": 11.073}, "minus_measured": {"volume": 2.0, "a": 0.2}, "volume_above_measured_percent": 5.6, "vCPU_hours": 0.098, "longest_run": "Our DFT code, r²SCAN relaxation (9 atoms, 3×3×3 k-mesh, 4 steps): 27 s on 4 vCPUs (Intel Xeon)"}, {"method": "r²SCAN", "program": "VASP 6.6.1", "values": {"volume": 37.61, "a": 11.063}, "minus_measured": {"volume": 1.9, "a": 0.19}, "volume_above_measured_percent": 5.3}, {"method": "r²SCAN", "program": "ABINIT 10.8.3", "values": {"volume": 37.76, "a": 11.078}, "minus_measured": {"volume": 2.05, "a": 0.205}, "volume_above_measured_percent": 5.8}, {"method": "r²SCAN+D3", "program": "our DFT code", "values": {"volume": 36.26, "a": 10.929}, "minus_measured": {"volume": 0.55, "a": 0.056}, "volume_above_measured_percent": 1.5, "vCPU_hours": 0.1, "longest_run": "Our DFT code, r²SCAN+D3 relaxation (9 atoms, 3×3×3 k-mesh, 5 steps): 37 s on 4 vCPUs (Intel Xeon)"}, {"method": "r²SCAN+D4", "program": "our DFT code", "values": {"volume": 36.7, "a": 10.973}, "minus_measured": {"volume": 0.99, "a": 0.1}, "volume_above_measured_percent": 2.8, "vCPU_hours": 0.097, "longest_run": "Our DFT code, r²SCAN+D4 relaxation (9 atoms, 3×3×3 k-mesh, 5 steps): 27 s on 4 vCPUs (Intel Xeon)"}, {"method": "r²SCAN+rVV10", "program": "our DFT code", "values": {"volume": 35.64, "a": 10.866}, "minus_measured": {"volume": -0.07, "a": -0.007}, "volume_above_measured_percent": -0.2, "vCPU_hours": 0.21, "longest_run": "Our DFT code, r²SCAN+rVV10 single point (9 atoms, 3×3×3 k-mesh, spin-polarised): 57 s on 4 vCPUs (Intel Xeon)"}, {"method": "r²SCAN-L", "program": "VASP 6.6.1", "values": {"volume": 37.12, "a": 11.015}, "minus_measured": {"volume": 1.41, "a": 0.142}, "volume_above_measured_percent": 4.0}, {"method": "SCAN", "program": "VASP 6.6.1", "values": {"volume": 36.97, "a": 11}, "minus_measured": {"volume": 1.26, "a": 0.127}, "volume_above_measured_percent": 3.5}], "hybrid functionals": [{"method": "B3LYP", "program": "our DFT code", "values": {"volume": 42.67, "a": 11.538}, "minus_measured": {"volume": 6.96, "a": 0.665}, "volume_above_measured_percent": 19.5, "vCPU_hours": 1.1, "longest_run": "Our DFT code, B3LYP relaxation (9 atoms, 16 k-points, 8 steps): 3.5 min on 16 vCPUs (AMD EPYC)"}, {"method": "HSE06", "program": "our DFT code", "values": {"volume": 39.25, "a": 11.222}, "minus_measured": {"volume": 3.54, "a": 0.349}, "volume_above_measured_percent": 9.9, "vCPU_hours": 0.87, "longest_run": "Our DFT code, HSE06 single point with band energies (9 atoms, 3×3×3 k-mesh, bands at 2 k-points): 79 s on 16 vCPUs (Intel Xeon)"}, {"method": "HSE06", "program": "VASP 6.6.1", "values": {"volume": 40.1, "a": 11.302}, "minus_measured": {"volume": 4.39, "a": 0.429}, "volume_above_measured_percent": 12.3}, {"method": "HSE06+D3", "program": "our DFT code", "values": {"volume": 34.92, "a": 10.792}, "minus_measured": {"volume": -0.79, "a": -0.081}, "volume_above_measured_percent": -2.2, "vCPU_hours": 0.73, "longest_run": "Our DFT code, HSE06+D3 relaxation (9 atoms, 16 k-points, 4 steps): 95 s on 16 vCPUs (Intel Xeon)"}, {"method": "HSEsol", "program": "our DFT code", "values": {"volume": 35.94, "a": 10.896}, "minus_measured": {"volume": 0.23, "a": 0.023}, "volume_above_measured_percent": 0.6, "vCPU_hours": 0.57, "longest_run": "Our DFT code, HSEsol relaxation (9 atoms, 16 k-points, 5 steps): 82 s on 16 vCPUs (AMD EPYC)"}, {"method": "PBE0", "program": "our DFT code", "values": {"volume": 39.16, "a": 11.212}, "minus_measured": {"volume": 3.45, "a": 0.339}, "volume_above_measured_percent": 9.7, "vCPU_hours": 0.39, "longest_run": "Our DFT code, PBE0 relaxation (9 atoms, 16 k-points, 5 steps): 41 s on 16 vCPUs (AMD EPYC)"}, {"method": "r²SCAN0", "program": "our DFT code", "values": {"volume": 37.32, "a": 11.034}, "minus_measured": {"volume": 1.61, "a": 0.161}, "volume_above_measured_percent": 4.5, "vCPU_hours": 1.0, "longest_run": "Our DFT code, r²SCAN0 relaxation (9 atoms, 16 k-points, 5 steps): 2.7 min on 16 vCPUs (AMD EPYC)"}, {"method": "r²SCANh", "program": "our DFT code", "values": {"volume": 37.55, "a": 11.057}, "minus_measured": {"volume": 1.84, "a": 0.184}, "volume_above_measured_percent": 5.2, "vCPU_hours": 0.65, "longest_run": "Our DFT code, r²SCANh relaxation (9 atoms, 16 k-points, 4 steps): 88 s on 16 vCPUs (AMD EPYC)"}]}, "without_a_value": [{"methods": ["OFR2 in VASP"], "why": "Our set-up doesn't run it."}]}